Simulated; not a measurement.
{"formula": "Li2CO3", "space_group": "C2/c", "property": "cell", "units": {"volume": "Å³ per atom", "a": "Å", "b": "Å", "c": "Å", "β": "degrees"}, "notes": ["The measured volume is a single paper's, mostly at room temperature, and other papers' can differ from it by 1 or 2%.", "A calculated cell leaves out zero-point and thermal expansion, unless its method names them.", "The starting structure is a measured one from the Crystallography Open Database, with 12 atoms in the primitive cell.", "The measured cell has been carried to the calculated one's setting, which needn't be its paper's.", "A method without structure_from relaxed the crystal itself. Its time sums all of its runs on this crystal, with any search of magnetic orders. A method with structure_from starts from that ground state, whose runs its time leaves out, and so does one with relaxed_again_from, which then relaxes the crystal by its own method. Runs on elements and free atoms, which many crystals share, are mostly left out too. Machines differ, so like runs' times can differ severalfold. K-points are counted before symmetry."], "measured": [{"quantity": "volume", "value": 9.73, "conditions": "at an unlisted temperature", "source": "Idemoto et al., Journal of Physics and Chemistry of Solids, 1998; COD 9009642"}, {"quantity": "a", "value": 8.353, "conditions": "at an unlisted temperature", "source": "Idemoto et al., Journal of Physics and Chemistry of Solids, 1998; COD 9009642"}, {"quantity": "b", "value": 4.974, "conditions": "at an unlisted temperature", "source": "Idemoto et al., Journal of Physics and Chemistry of Solids, 1998; COD 9009642"}, {"quantity": "c", "value": 6.189, "conditions": "at an unlisted temperature", "source": "Idemoto et al., Journal of Physics and Chemistry of Solids, 1998; COD 9009642"}, {"quantity": "β", "value": 114.68, "conditions": "at an unlisted temperature", "source": "Idemoto et al., Journal of Physics and Chemistry of Solids, 1998; COD 9009642"}], "calculated": {"learned potentials": [{"method": "MACE-MPA-0 (a learned potential that was trained on PBE), at its own relaxed structure and not DFT's", "program": "UPET 0.3.1; MACE 0.3.16; ASE 3.30", "calculation": "a look by learned potentials", "values": {"volume": 10.16}, "minus_measured": {"volume": 0.43}, "vCPU_hours": 0.49, "longest_run": "The learned potentials MACE-MPA-0, PET-MAD, PET-OMat and PET-OMATPES, relaxation in each (24 atoms): 53 s on 4 vCPUs (Intel Xeon)", "time_is_shared_with": ["PET-MAD", "PET-OMATPES", "PET-OMat"]}, {"method": "PET-MAD (a learned potential that was trained on r²SCAN), at its own relaxed structure and not DFT's", "program": "UPET 0.3.1; MACE 0.3.16; ASE 3.30", "calculation": "a look by learned potentials", "values": {"volume": 9.64}, "minus_measured": {"volume": -0.09}, "vCPU_hours": 0.49, "longest_run": "The learned potentials MACE-MPA-0, PET-MAD, PET-OMat and PET-OMATPES, relaxation in each (24 atoms): 53 s on 4 vCPUs (Intel Xeon)", "time_is_shared_with": ["PET-OMATPES", "PET-OMat", "MACE-MPA-0"]}, {"method": "PET-OMat (a learned potential that was trained on PBE), at its own relaxed structure and not DFT's", "program": "UPET 0.3.1; MACE 0.3.16; ASE 3.30", "calculation": "a look by learned potentials", "values": {"volume": 10.12}, "minus_measured": {"volume": 0.39}, "vCPU_hours": 0.49, "longest_run": "The learned potentials MACE-MPA-0, PET-MAD, PET-OMat and PET-OMATPES, relaxation in each (24 atoms): 53 s on 4 vCPUs (Intel Xeon)", "time_is_shared_with": ["PET-MAD", "PET-OMATPES", "MACE-MPA-0"]}, {"method": "PET-OMATPES (a learned potential that was trained on r²SCAN), at its own relaxed structure and not DFT's", "program": "UPET 0.3.1; MACE 0.3.16; ASE 3.30", "calculation": "a look by learned potentials", "values": {"volume": 9.55}, "minus_measured": {"volume": -0.18}, "vCPU_hours": 0.49, "longest_run": "The learned potentials MACE-MPA-0, PET-MAD, PET-OMat and PET-OMATPES, relaxation in each (24 atoms): 53 s on 4 vCPUs (Intel Xeon)", "time_is_shared_with": ["PET-MAD", "PET-OMat", "MACE-MPA-0"]}], "the local density approximation": [{"method": "LDA", "program": "our DFT code", "values": {"volume": 9.02, "a": 8.302, "b": 4.915, "c": 5.907, "β": 116.07}, "minus_measured": {"volume": -0.71, "a": -0.051, "b": -0.059, "c": -0.282, "β": 1.39}, "volume_above_measured_percent": -7.3, "vCPU_hours": 0.038, "longest_run": "Our DFT code, LDA single point (12 atoms, 384 k-points): 14 s on 4 vCPUs (Intel Xeon)"}], "GGAs": [{"method": "AM05", "program": "VASP 6.6.1", "values": {"volume": 10.0, "a": 8.339, "b": 5, "c": 6.294, "β": 113.92}, "minus_measured": {"volume": 0.27, "a": -0.014, "b": 0.026, "c": 0.105, "β": -0.76}, "volume_above_measured_percent": 2.7}, {"method": "BLYP", "program": "our DFT code", "values": {"volume": 10.29, "a": 8.385, "b": 5.021, "c": 6.431, "β": 114.16}, "minus_measured": {"volume": 0.56, "a": 0.032, "b": 0.047, "c": 0.242, "β": -0.52}, "volume_above_measured_percent": 5.7, "vCPU_hours": 0.041, "longest_run": "Our DFT code, BLYP relaxation (12 atoms, 72 k-points, 11 steps): 14 s on 4 vCPUs (AMD EPYC)"}, {"method": "PBE", "program": "VASP 6.6.1", "values": {"volume": 10.12, "a": 8.364, "b": 5.013, "c": 6.344, "β": 114.06}, "minus_measured": {"volume": 0.39, "a": 0.011, "b": 0.039, "c": 0.155, "β": -0.62}, "volume_above_measured_percent": 4.0}, {"method": "PBE", "program": "our DFT code", "values": {"volume": 10.12, "a": 8.363, "b": 5.011, "c": 6.348, "β": 114.01}, "minus_measured": {"volume": 0.39, "a": 0.01, "b": 0.037, "c": 0.159, "β": -0.67}, "volume_above_measured_percent": 4.0, "vCPU_hours": 0.029, "longest_run": "Our DFT code, PBE single point with band energies (12 atoms, 72 k-points, bands at 139 k-points): 7 s on 4 vCPUs (AMD EPYC)"}, {"method": "PBEsol", "program": "our DFT code", "values": {"volume": 9.71, "a": 8.328, "b": 4.98, "c": 6.166, "β": 114.32}, "minus_measured": {"volume": -0.02, "a": -0.025, "b": 0.006, "c": -0.023, "β": -0.36}, "volume_above_measured_percent": -0.3, "vCPU_hours": 0.031, "longest_run": "Our DFT code, PBEsol single point with band energies (12 atoms, 72 k-points, bands at 169 k-points): 7 s on 4 vCPUs (AMD EPYC)"}, {"method": "PBEsol", "program": "VASP 6.6.1", "values": {"volume": 9.73, "a": 8.325, "b": 4.983, "c": 6.17, "β": 114.12}, "minus_measured": {"volume": 0.0, "a": -0.028, "b": 0.009, "c": -0.019, "β": -0.56}, "volume_above_measured_percent": 0.0}, {"method": "revPBE", "program": "our DFT code", "values": {"volume": 10.66, "a": 8.441, "b": 5.062, "c": 6.561, "β": 114.14}, "minus_measured": {"volume": 0.93, "a": 0.088, "b": 0.088, "c": 0.372, "β": -0.54}, "volume_above_measured_percent": 9.5, "vCPU_hours": 0.031, "longest_run": "Our DFT code, revPBE relaxation (12 atoms, 72 k-points, 10 steps): 12 s on 4 vCPUs (AMD EPYC)"}, {"method": "RPBE", "program": "our DFT code", "values": {"volume": 10.75, "a": 8.455, "b": 5.07, "c": 6.599, "β": 114.19}, "minus_measured": {"volume": 1.02, "a": 0.102, "b": 0.096, "c": 0.41, "β": -0.49}, "volume_above_measured_percent": 10.4, "vCPU_hours": 0.042, "longest_run": "Our DFT code, RPBE relaxation (12 atoms, 72 k-points, 10 steps): 13 s on 4 vCPUs (AMD EPYC)"}], "GGAs with dispersion forces": [{"method": "BEEF-vdW", "program": "VASP 6.6.1", "values": {"volume": 10.21, "a": 8.366, "b": 5.017, "c": 6.388, "β": 113.91}, "minus_measured": {"volume": 0.48, "a": 0.013, "b": 0.043, "c": 0.199, "β": -0.77}, "volume_above_measured_percent": 4.9}, {"method": "optB86b-vdW", "program": "VASP 6.6.1", "values": {"volume": 9.75, "a": 8.387, "b": 5.002, "c": 6.141, "β": 114.73}, "minus_measured": {"volume": 0.02, "a": 0.034, "b": 0.028, "c": -0.048, "β": 0.05}, "volume_above_measured_percent": 0.2}, {"method": "optB88-vdW", "program": "VASP 6.6.1", "values": {"volume": 9.73, "a": 8.379, "b": 4.993, "c": 6.139, "β": 114.64}, "minus_measured": {"volume": 0.0, "a": 0.026, "b": 0.019, "c": -0.05, "β": -0.04}, "volume_above_measured_percent": -0.1}, {"method": "PBE+D3", "program": "our DFT code", "values": {"volume": 9.64, "a": 8.345, "b": 4.978, "c": 6.132, "β": 114.75}, "minus_measured": {"volume": -0.09, "a": -0.008, "b": 0.004, "c": -0.057, "β": 0.07}, "volume_above_measured_percent": -1.0, "vCPU_hours": 0.027, "longest_run": "Our DFT code, PBE+D3 relaxation (12 atoms, 72 k-points, 6 steps): 7 s on 4 vCPUs (AMD EPYC)"}, {"method": "rev-vdW-DF2", "program": "VASP 6.6.1", "values": {"volume": 9.79, "a": 8.378, "b": 5.001, "c": 6.164, "β": 114.56}, "minus_measured": {"volume": 0.06, "a": 0.025, "b": 0.027, "c": -0.025, "β": -0.12}, "volume_above_measured_percent": 0.5}, {"method": "revPBE+D3", "program": "our DFT code", "values": {"volume": 9.6, "a": 8.412, "b": 4.995, "c": 6.087, "β": 115.71}, "minus_measured": {"volume": -0.13, "a": 0.059, "b": 0.021, "c": -0.102, "β": 1.03}, "volume_above_measured_percent": -1.4, "vCPU_hours": 0.029, "longest_run": "Our DFT code, revPBE+D3 relaxation (12 atoms, 72 k-points, 9 steps): 11 s on 4 vCPUs (AMD EPYC)"}, {"method": "rVV10", "program": "VASP 6.6.1", "values": {"volume": 9.73, "a": 8.386, "b": 4.991, "c": 6.141, "β": 114.63}, "minus_measured": {"volume": 0.0, "a": 0.033, "b": 0.017, "c": -0.048, "β": -0.05}, "volume_above_measured_percent": 0.0}, {"method": "vdW-DF-cx", "program": "VASP 6.6.1", "values": {"volume": 9.92, "a": 8.409, "b": 5.027, "c": 6.188, "β": 114.52}, "minus_measured": {"volume": 0.19, "a": 0.056, "b": 0.053, "c": -0.001, "β": -0.16}, "volume_above_measured_percent": 1.9}, {"method": "vdW-DF2", "program": "VASP 6.6.1", "values": {"volume": 10.07, "a": 8.411, "b": 5.023, "c": 6.276, "β": 114.35}, "minus_measured": {"volume": 0.34, "a": 0.058, "b": 0.049, "c": 0.087, "β": -0.33}, "volume_above_measured_percent": 3.4}, {"method": "vdW-DF3-opt2", "program": "VASP 6.6.1", "values": {"volume": 9.66, "a": 8.372, "b": 4.989, "c": 6.119, "β": 114.83}, "minus_measured": {"volume": -0.07, "a": 0.019, "b": 0.015, "c": -0.07, "β": 0.15}, "volume_above_measured_percent": -0.7}], "meta-GGAs": [{"method": "LAK", "program": "VASP 6.6.1", "values": {"volume": 9.61, "a": 8.326, "b": 4.972, "c": 6.125, "β": 114.57}, "minus_measured": {"volume": -0.12, "a": -0.027, "b": -0.002, "c": -0.064, "β": -0.11}, "volume_above_measured_percent": -1.3}, {"method": "MS2", "program": "VASP 6.6.1", "values": {"volume": 9.63, "a": 8.291, "b": 4.96, "c": 6.153, "β": 114.01}, "minus_measured": {"volume": -0.1, "a": -0.062, "b": -0.014, "c": -0.036, "β": -0.67}, "volume_above_measured_percent": -1.1}, {"method": "r²SCAN", "program": "our DFT code", "values": {"volume": 9.63, "a": 8.311, "b": 4.971, "c": 6.13, "β": 114.1}, "minus_measured": {"volume": -0.1, "a": -0.042, "b": -0.003, "c": -0.059, "β": -0.58}, "volume_above_measured_percent": -1.1, "vCPU_hours": 0.051, "longest_run": "Our DFT code, r²SCAN relaxation (12 atoms, 72 k-points, 8 steps): 16 s on 4 vCPUs (AMD EPYC)"}, {"method": "r²SCAN", "program": "VASP 6.6.1", "values": {"volume": 9.68, "a": 8.326, "b": 4.98, "c": 6.145, "β": 114.3}, "minus_measured": {"volume": -0.05, "a": -0.027, "b": 0.006, "c": -0.044, "β": -0.38}, "volume_above_measured_percent": -0.6}, {"method": "r²SCAN", "program": "ABINIT 10.8.3", "values": {"volume": 9.7, "a": 8.325, "b": 4.98, "c": 6.156, "β": 114.19}, "minus_measured": {"volume": -0.03, "a": -0.028, "b": 0.006, "c": -0.033, "β": -0.49}, "volume_above_measured_percent": -0.4}, {"method": "r²SCAN+D3", "program": "our DFT code", "values": {"volume": 9.42, "a": 8.314, "b": 4.955, "c": 6.04, "β": 114.67}, "minus_measured": {"volume": -0.31, "a": -0.039, "b": -0.019, "c": -0.149, "β": -0.01}, "volume_above_measured_percent": -3.2, "vCPU_hours": 0.054, "longest_run": "Our DFT code, r²SCAN+D3 relaxation (12 atoms, 72 k-points, 7 steps): 12 s on 4 vCPUs (AMD EPYC)"}, {"method": "r²SCAN+D4", "program": "our DFT code", "values": {"volume": 9.53, "a": 8.316, "b": 4.965, "c": 6.079, "β": 114.34}, "minus_measured": {"volume": -0.2, "a": -0.037, "b": -0.009, "c": -0.11, "β": -0.34}, "volume_above_measured_percent": -2.1, "vCPU_hours": 0.043, "longest_run": "Our DFT code, r²SCAN+D4 single point (12 atoms, 72 k-points, spin-polarised): 10 s on 4 vCPUs (AMD EPYC)"}, {"method": "r²SCAN+rVV10", "program": "our DFT code", "values": {"volume": 9.46, "a": 8.325, "b": 4.963, "c": 6.045, "β": 114.62}, "minus_measured": {"volume": -0.27, "a": -0.028, "b": -0.011, "c": -0.144, "β": -0.06}, "volume_above_measured_percent": -2.8, "vCPU_hours": 0.098, "longest_run": "Our DFT code, r²SCAN+rVV10 single point with band energies (12 atoms, 72 k-points, bands at 181 k-points): 9 s on 16 vCPUs (AMD EPYC)"}, {"method": "SCAN", "program": "VASP 6.6.1", "values": {"volume": 9.55, "a": 8.31, "b": 4.963, "c": 6.101, "β": 114.42}, "minus_measured": {"volume": -0.18, "a": -0.043, "b": -0.011, "c": -0.088, "β": -0.26}, "volume_above_measured_percent": -1.9}], "hybrid functionals": [{"method": "B3LYP", "program": "our DFT code", "values": {"volume": 9.91, "a": 8.308, "b": 4.969, "c": 6.313, "β": 114.19}, "minus_measured": {"volume": 0.18, "a": -0.045, "b": -0.005, "c": 0.124, "β": -0.49}, "volume_above_measured_percent": 1.8, "vCPU_hours": 0.54, "longest_run": "Our DFT code, B3LYP relaxation (12 atoms, 30 k-points, 7 steps): 72 s on 16 vCPUs (AMD EPYC)"}, {"method": "HSE06", "program": "our DFT code", "values": {"volume": 9.78, "a": 8.289, "b": 4.961, "c": 6.256, "β": 114.14}, "minus_measured": {"volume": 0.05, "a": -0.064, "b": -0.013, "c": 0.067, "β": -0.54}, "volume_above_measured_percent": 0.5, "vCPU_hours": 0.17, "longest_run": "Our DFT code, HSE06 relaxation (12 atoms, 30 k-points, 7 steps): 17 s on 16 vCPUs (Intel Xeon)"}, {"method": "HSE06", "program": "VASP 6.6.1", "values": {"volume": 9.79, "a": 8.287, "b": 4.962, "c": 6.262, "β": 114.1}, "minus_measured": {"volume": 0.06, "a": -0.066, "b": -0.012, "c": 0.073, "β": -0.58}, "volume_above_measured_percent": 0.6}, {"method": "HSE06+D3", "program": "our DFT code", "values": {"volume": 9.33, "a": 8.269, "b": 4.926, "c": 6.056, "β": 114.83}, "minus_measured": {"volume": -0.4, "a": -0.084, "b": -0.048, "c": -0.133, "β": 0.15}, "volume_above_measured_percent": -4.2, "vCPU_hours": 0.36, "longest_run": "Our DFT code, HSE06+D3 relaxation (12 atoms, 30 k-points, 5 steps): 34 s on 16 vCPUs (AMD EPYC)"}, {"method": "HSEsol", "program": "our DFT code", "values": {"volume": 9.49, "a": 8.258, "b": 4.939, "c": 6.122, "β": 114.27}, "minus_measured": {"volume": -0.24, "a": -0.095, "b": -0.035, "c": -0.067, "β": -0.41}, "volume_above_measured_percent": -2.6, "vCPU_hours": 0.57, "longest_run": "Our DFT code, HSEsol relaxation (12 atoms, 30 k-points, 5 steps): 69 s on 16 vCPUs (AMD EPYC)"}, {"method": "PBE0", "program": "our DFT code", "values": {"volume": 9.77, "a": 8.288, "b": 4.962, "c": 6.25, "β": 114.15}, "minus_measured": {"volume": 0.04, "a": -0.065, "b": -0.012, "c": 0.061, "β": -0.53}, "volume_above_measured_percent": 0.4, "vCPU_hours": 0.16, "longest_run": "Our DFT code, PBE0 relaxation (12 atoms, 30 k-points, 7 steps): 16 s on 16 vCPUs (Intel Xeon)"}, {"method": "r²SCAN0", "program": "our DFT code", "values": {"volume": 9.46, "a": 8.259, "b": 4.938, "c": 6.104, "β": 114.17}, "minus_measured": {"volume": -0.27, "a": -0.094, "b": -0.036, "c": -0.085, "β": -0.51}, "volume_above_measured_percent": -2.8, "vCPU_hours": 0.38, "longest_run": "Our DFT code, r²SCAN0 relaxation (12 atoms, 30 k-points, 5 steps): 41 s on 16 vCPUs (AMD EPYC)"}, {"method": "r²SCANh", "program": "our DFT code", "values": {"volume": 9.57, "a": 8.291, "b": 4.959, "c": 6.122, "β": 114.13}, "minus_measured": {"volume": -0.16, "a": -0.062, "b": -0.015, "c": -0.067, "β": -0.55}, "volume_above_measured_percent": -1.7, "vCPU_hours": 0.63, "longest_run": "Our DFT code, r²SCANh relaxation (12 atoms, 30 k-points, 4 steps): 1.9 min on 16 vCPUs (AMD EPYC)"}]}, "without_a_value": [{"methods": ["revTPSS in VASP"], "why": "Our set-up doesn't run it."}, {"methods": ["r²SCAN-L in VASP"], "why": "Our set-up doesn't run it."}, {"methods": ["OFR2 in VASP"], "why": "Our set-up doesn't run it."}]}